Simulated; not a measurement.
{"formula": "Na2CdGe2Se6", "space_group": "Cc", "property": "cell", "units": {"volume": "Å³ per atom", "a": "Å", "b": "Å", "c": "Å", "β": "degrees"}, "notes": ["The measured volume is a single paper's, mostly at room temperature, and other papers' can differ from it by 1 or 2%.", "A calculated cell leaves out zero-point and thermal expansion, unless its method names them.", "The starting structure is a measured one from the Crystallography Open Database, with 22 atoms in the primitive cell.", "The measured cell has been carried to the calculated one's setting, which needn't be its paper's.", "A method without structure_from relaxed the crystal itself. Its time sums all of its runs on this crystal, with any search of magnetic orders. A method with structure_from starts from that ground state, whose runs its time leaves out, and so does one with relaxed_again_from, which then relaxes the crystal by its own method. Runs on elements and free atoms, which many crystals share, are mostly left out too. Machines differ, so like runs' times can differ severalfold. K-points are counted before symmetry."], "caution": "Some of these results are doubtful; see the notes after them.", "measured": [{"quantity": "volume", "value": 27.11, "conditions": "at an unlisted temperature", "source": "Li et al., Dalton Transactions, 2017; COD 7041836"}, {"quantity": "a", "value": 7.589, "conditions": "at an unlisted temperature", "source": "Li et al., Dalton Transactions, 2017; COD 7041836"}, {"quantity": "b", "value": 13.182, "conditions": "at an unlisted temperature", "source": "Li et al., Dalton Transactions, 2017; COD 7041836"}, {"quantity": "c", "value": 12.069, "conditions": "at an unlisted temperature", "source": "Li et al., Dalton Transactions, 2017; COD 7041836"}, {"quantity": "β", "value": 98.83, "conditions": "at an unlisted temperature", "source": "Li et al., Dalton Transactions, 2017; COD 7041836"}], "calculated": {"the local density approximation": [{"method": "LDA", "program": "our DFT code", "values": {"volume": 25.78, "a": 7.381, "b": 13.07, "c": 11.887, "β": 98.49}, "minus_measured": {"volume": -1.33, "a": -0.208, "b": -0.112, "c": -0.182, "β": -0.34}, "volume_above_measured_percent": -4.9, "vCPU_hours": 0.54, "longest_run": "Our DFT code, LDA single point with band energies (22 atoms, 18 k-points, bands at 53 k-points): 63 s on 16 vCPUs (Intel Xeon)"}], "GGAs": [{"method": "AM05", "program": "VASP 6.6.1", "values": {"volume": 28.28, "a": 7.754, "b": 13.31, "c": 12.225, "β": 99.52}, "minus_measured": {"volume": 1.17, "a": 0.165, "b": 0.128, "c": 0.156, "β": 0.69}, "volume_above_measured_percent": 4.3}, {"method": "BLYP", "program": "our DFT code", "caution": "Some of these results are doubtful; see the notes after them.", "values": {"volume": 32.48}, "minus_measured": {"volume": 5.37}, "volume_above_measured_percent": 19.8, "vCPU_hours": 0.6, "longest_run": "Our DFT code, BLYP relaxation (22 atoms, 18 k-points, 15 steps): 49 s on 16 vCPUs (Intel Xeon)"}, {"method": "PBE", "program": "VASP 6.6.1", "values": {"volume": 29.09, "a": 7.786, "b": 13.438, "c": 12.385, "β": 99.04}, "minus_measured": {"volume": 1.98, "a": 0.197, "b": 0.256, "c": 0.316, "β": 0.21}, "volume_above_measured_percent": 7.3}, {"method": "PBE", "program": "our DFT code", "values": {"volume": 29.08, "a": 7.771, "b": 13.466, "c": 12.389, "β": 99.25}, "minus_measured": {"volume": 1.97, "a": 0.182, "b": 0.284, "c": 0.32, "β": 0.42}, "volume_above_measured_percent": 7.3, "vCPU_hours": 0.82, "longest_run": "Our DFT code, PBE single point with band energies (22 atoms, 18 k-points, bands at 62 k-points): 1.9 min on 16 vCPUs (Intel Xeon)"}, {"method": "PBEsol", "program": "our DFT code", "values": {"volume": 27.22, "a": 7.582, "b": 13.247, "c": 12.075, "β": 99.07}, "minus_measured": {"volume": 0.11, "a": -0.007, "b": 0.065, "c": 0.006, "β": 0.24}, "volume_above_measured_percent": 0.4, "vCPU_hours": 0.38, "longest_run": "Our DFT code, PBEsol single point (22 atoms, 18 k-points, spin-polarised): 41 s on 4 vCPUs (AMD EPYC)"}, {"method": "PBEsol", "program": "VASP 6.6.1", "values": {"volume": 27.22, "a": 7.581, "b": 13.224, "c": 12.091, "β": 98.81}, "minus_measured": {"volume": 0.11, "a": -0.008, "b": 0.042, "c": 0.022, "β": -0.02}, "volume_above_measured_percent": 0.4}, {"method": "revPBE", "program": "our DFT code", "caution": "Some of these results are doubtful; see the notes after them.", "values": {"volume": 33.22}, "minus_measured": {"volume": 6.11}, "volume_above_measured_percent": 22.5, "vCPU_hours": 0.75, "longest_run": "Our DFT code, revPBE relaxation (22 atoms, 18 k-points, 19 steps): 46 s on 16 vCPUs (AMD EPYC)"}, {"method": "RPBE", "program": "our DFT code", "caution": "Some of these results are doubtful; see the notes after them.", "values": {"volume": 33.53}, "minus_measured": {"volume": 6.42}, "volume_above_measured_percent": 23.6, "vCPU_hours": 0.81, "longest_run": "Our DFT code, RPBE relaxation (22 atoms, 18 k-points, 17 steps): 53 s on 16 vCPUs (AMD EPYC)"}], "GGAs with dispersion forces": [{"method": "BEEF-vdW", "program": "VASP 6.6.1", "values": {"volume": 29.32, "a": 7.76, "b": 13.494, "c": 12.456, "β": 98.4}, "minus_measured": {"volume": 2.21, "a": 0.171, "b": 0.312, "c": 0.387, "β": -0.43}, "volume_above_measured_percent": 8.1}, {"method": "optB86b-vdW", "program": "VASP 6.6.1", "values": {"volume": 27.48, "a": 7.562, "b": 13.287, "c": 12.159, "β": 98.33}, "minus_measured": {"volume": 0.37, "a": -0.027, "b": 0.105, "c": 0.09, "β": -0.5}, "volume_above_measured_percent": 1.3}, {"method": "optB88-vdW", "program": "VASP 6.6.1", "values": {"volume": 27.91, "a": 7.59, "b": 13.345, "c": 12.251, "β": 98.25}, "minus_measured": {"volume": 0.8, "a": 0.001, "b": 0.163, "c": 0.182, "β": -0.58}, "volume_above_measured_percent": 2.9}, {"method": "PBE+D3", "program": "our DFT code", "values": {"volume": 26.83, "a": 7.489, "b": 13.216, "c": 12.059, "β": 98.42}, "minus_measured": {"volume": -0.28, "a": -0.1, "b": 0.034, "c": -0.01, "β": -0.41}, "volume_above_measured_percent": -1.0, "vCPU_hours": 0.47, "longest_run": "Our DFT code, PBE+D3 single point (22 atoms, 18 k-points, spin-polarised): 43 s on 4 vCPUs (AMD EPYC)"}, {"method": "rev-vdW-DF2", "program": "VASP 6.6.1", "values": {"volume": 27.66, "a": 7.584, "b": 13.306, "c": 12.188, "β": 98.32}, "minus_measured": {"volume": 0.55, "a": -0.005, "b": 0.124, "c": 0.119, "β": -0.51}, "volume_above_measured_percent": 2.0}, {"method": "revPBE+D3", "program": "our DFT code", "values": {"volume": 26.24, "a": 7.434, "b": 13.144, "c": 11.944, "β": 98.42}, "minus_measured": {"volume": -0.87, "a": -0.155, "b": -0.038, "c": -0.125, "β": -0.41}, "volume_above_measured_percent": -3.2, "vCPU_hours": 0.82, "longest_run": "Our DFT code, revPBE+D3 relaxation (22 atoms, 18 k-points, 7 steps): 73 s on 16 vCPUs (AMD EPYC)"}, {"method": "rVV10", "program": "VASP 6.6.1", "values": {"volume": 28.22, "a": 7.594, "b": 13.405, "c": 12.323, "β": 98.19}, "minus_measured": {"volume": 1.11, "a": 0.005, "b": 0.223, "c": 0.254, "β": -0.64}, "volume_above_measured_percent": 4.1}, {"method": "vdW-DF-cx", "program": "VASP 6.6.1", "values": {"volume": 27.34, "a": 7.578, "b": 13.266, "c": 12.106, "β": 98.67}, "minus_measured": {"volume": 0.23, "a": -0.011, "b": 0.084, "c": 0.037, "β": -0.16}, "volume_above_measured_percent": 0.8}, {"method": "vdW-DF2", "program": "VASP 6.6.1", "values": {"volume": 30.4, "a": 7.752, "b": 13.714, "c": 12.704, "β": 97.94}, "minus_measured": {"volume": 3.29, "a": 0.163, "b": 0.532, "c": 0.635, "β": -0.89}, "volume_above_measured_percent": 12.1}, {"method": "vdW-DF3-opt2", "program": "VASP 6.6.1", "values": {"volume": 27.35, "a": 7.549, "b": 13.267, "c": 12.143, "β": 98.25}, "minus_measured": {"volume": 0.24, "a": -0.04, "b": 0.085, "c": 0.074, "β": -0.58}, "volume_above_measured_percent": 0.9}], "meta-GGAs": [{"method": "LAK", "program": "VASP 6.6.1", "values": {"volume": 28.73, "a": 7.678, "b": 13.417, "c": 12.384, "β": 97.78}, "minus_measured": {"volume": 1.62, "a": 0.089, "b": 0.235, "c": 0.315, "β": -1.05}, "volume_above_measured_percent": 5.9}, {"method": "MS2", "program": "VASP 6.6.1", "values": {"volume": 27.62, "a": 7.641, "b": 13.246, "c": 12.136, "β": 98.31}, "minus_measured": {"volume": 0.51, "a": 0.052, "b": 0.064, "c": 0.067, "β": -0.52}, "volume_above_measured_percent": 1.9}, {"method": "OFR2", "program": "VASP 6.6.1", "values": {"volume": 26.9, "a": 7.53, "b": 13.169, "c": 12.069, "β": 98.51}, "minus_measured": {"volume": -0.21, "a": -0.059, "b": -0.013, "c": 0.0, "β": -0.32}, "volume_above_measured_percent": -0.8}, {"method": "revTPSS", "program": "VASP 6.6.1", "values": {"volume": 28.12, "a": 7.712, "b": 13.317, "c": 12.199, "β": 98.97}, "minus_measured": {"volume": 1.01, "a": 0.123, "b": 0.135, "c": 0.13, "β": 0.14}, "volume_above_measured_percent": 3.7}, {"method": "r²SCAN", "program": "our DFT code", "values": {"volume": 27.97, "a": 7.649, "b": 13.31, "c": 12.227, "β": 98.66}, "minus_measured": {"volume": 0.86, "a": 0.06, "b": 0.128, "c": 0.158, "β": -0.17}, "volume_above_measured_percent": 3.1, "vCPU_hours": 0.99, "longest_run": "Our DFT code, r²SCAN single point with band energies (22 atoms, 18 k-points, bands at 45 k-points): 1.8 min on 16 vCPUs (Intel Xeon)"}, {"method": "r²SCAN", "program": "VASP 6.6.1", "values": {"volume": 27.87, "a": 7.643, "b": 13.283, "c": 12.216, "β": 98.58}, "minus_measured": {"volume": 0.76, "a": 0.054, "b": 0.101, "c": 0.147, "β": -0.25}, "volume_above_measured_percent": 2.8}, {"method": "r²SCAN", "program": "ABINIT 10.8.3", "values": {"volume": 27.99, "a": 7.662, "b": 13.295, "c": 12.231, "β": 98.68}, "minus_measured": {"volume": 0.88, "a": 0.073, "b": 0.113, "c": 0.162, "β": -0.15}, "volume_above_measured_percent": 3.2}, {"method": "r²SCAN+D3", "program": "our DFT code", "values": {"volume": 27.05, "a": 7.529, "b": 13.206, "c": 12.102, "β": 98.44}, "minus_measured": {"volume": -0.06, "a": -0.06, "b": 0.024, "c": 0.033, "β": -0.39}, "volume_above_measured_percent": -0.2, "vCPU_hours": 0.69, "longest_run": "Our DFT code, r²SCAN+D3 single point (22 atoms, 18 k-points, spin-polarised): 63 s on 16 vCPUs (AMD EPYC)"}, {"method": "r²SCAN+D4", "program": "our DFT code", "values": {"volume": 27.48, "a": 7.588, "b": 13.242, "c": 12.168, "β": 98.5}, "minus_measured": {"volume": 0.37, "a": -0.001, "b": 0.06, "c": 0.099, "β": -0.33}, "volume_above_measured_percent": 1.3, "vCPU_hours": 1.2, "longest_run": "Our DFT code, r²SCAN+D4 single point (22 atoms, 75 k-points): 86 s on 16 vCPUs (AMD EPYC)"}, {"method": "r²SCAN+rVV10", "program": "our DFT code", "values": {"volume": 27.14, "a": 7.542, "b": 13.22, "c": 12.11, "β": 98.49}, "minus_measured": {"volume": 0.03, "a": -0.047, "b": 0.038, "c": 0.041, "β": -0.34}, "volume_above_measured_percent": 0.1, "vCPU_hours": 0.58, "longest_run": "Our DFT code, r²SCAN+rVV10 single point (22 atoms, 75 k-points): 38 s on 16 vCPUs (AMD EPYC)"}, {"method": "r²SCAN-L", "program": "VASP 6.6.1", "values": {"volume": 27.84, "a": 7.63, "b": 13.278, "c": 12.223, "β": 98.42}, "minus_measured": {"volume": 0.73, "a": 0.041, "b": 0.096, "c": 0.154, "β": -0.41}, "volume_above_measured_percent": 2.7}, {"method": "SCAN", "program": "VASP 6.6.1", "values": {"volume": 27.59, "a": 7.605, "b": 13.255, "c": 12.176, "β": 98.44}, "minus_measured": {"volume": 0.48, "a": 0.016, "b": 0.073, "c": 0.107, "β": -0.39}, "volume_above_measured_percent": 1.8}], "hybrid functionals": [{"method": "B3LYP", "program": "our DFT code", "caution": "Some of these results are doubtful; see the notes after them.", "values": {"volume": 30.9, "a": 8.011, "b": 13.614, "c": 12.702, "β": 101.06}, "minus_measured": {"volume": 3.79, "a": 0.422, "b": 0.432, "c": 0.633, "β": 2.23}, "volume_above_measured_percent": 14.0, "vCPU_hours": 3.0, "longest_run": "Our DFT code, B3LYP relaxation (22 atoms, 12 k-points, 13 steps): 5.2 min on 16 vCPUs (AMD EPYC)"}, {"method": "HSE06", "program": "our DFT code", "values": {"volume": 28.45, "a": 7.765, "b": 13.308, "c": 12.26, "β": 98.89}, "minus_measured": {"volume": 1.34, "a": 0.176, "b": 0.126, "c": 0.191, "β": 0.06}, "volume_above_measured_percent": 4.9, "vCPU_hours": 1.4, "longest_run": "Our DFT code, HSE06 relaxation (22 atoms, 12 k-points, 5 steps): 85 s on 16 vCPUs (AMD EPYC)"}, {"method": "HSE06", "program": "VASP 6.6.1", "values": {"volume": 28.53, "a": 7.785, "b": 13.311, "c": 12.276, "β": 99.28}, "minus_measured": {"volume": 1.42, "a": 0.196, "b": 0.129, "c": 0.207, "β": 0.45}, "volume_above_measured_percent": 5.2}, {"method": "HSE06+D3", "program": "our DFT code", "values": {"volume": 25.97, "a": 7.422, "b": 13.053, "c": 11.911, "β": 98.01}, "minus_measured": {"volume": -1.14, "a": -0.167, "b": -0.129, "c": -0.158, "β": -0.82}, "volume_above_measured_percent": -4.2, "vCPU_hours": 1.7, "longest_run": "Our DFT code, HSE06+D3 relaxation (22 atoms, 12 k-points, 7 steps): 91 s on 16 vCPUs (AMD EPYC)"}, {"method": "HSEsol", "program": "our DFT code", "values": {"volume": 27.18, "a": 7.607, "b": 13.179, "c": 12.072, "β": 98.75}, "minus_measured": {"volume": 0.07, "a": 0.018, "b": -0.003, "c": 0.003, "β": -0.08}, "volume_above_measured_percent": 0.3, "vCPU_hours": 7.8, "longest_run": "Our DFT code, HSEsol relaxation (22 atoms, 12 k-points, 5 steps): 23 min on 16 vCPUs (AMD EPYC)"}, {"method": "PBE0", "program": "our DFT code", "values": {"volume": 28.36, "a": 7.757, "b": 13.294, "c": 12.243, "β": 98.79}, "minus_measured": {"volume": 1.25, "a": 0.168, "b": 0.112, "c": 0.174, "β": -0.04}, "volume_above_measured_percent": 4.6, "vCPU_hours": 1.7, "longest_run": "Our DFT code, PBE0 relaxation (22 atoms, 12 k-points, 5 steps): 2.1 min on 16 vCPUs (AMD EPYC)"}, {"method": "r²SCAN0", "program": "our DFT code", "values": {"volume": 27.72, "a": 7.659, "b": 13.237, "c": 12.169, "β": 98.59}, "minus_measured": {"volume": 0.61, "a": 0.07, "b": 0.055, "c": 0.1, "β": -0.24}, "volume_above_measured_percent": 2.2, "vCPU_hours": 1.8, "longest_run": "Our DFT code, r²SCAN0 relaxation (22 atoms, 12 k-points, 8 steps): 2.5 min on 16 vCPUs (AMD EPYC)"}, {"method": "r²SCANh", "program": "our DFT code", "values": {"volume": 27.86, "a": 7.655, "b": 13.275, "c": 12.202, "β": 98.63}, "minus_measured": {"volume": 0.75, "a": 0.066, "b": 0.093, "c": 0.133, "β": -0.2}, "volume_above_measured_percent": 2.8, "vCPU_hours": 1.4, "longest_run": "Our DFT code, r²SCANh relaxation (22 atoms, 12 k-points, 5 steps): 93 s on 16 vCPUs (AMD EPYC)"}]}, "notes_on_the_results": {"notes_on_several_methods": [{"methods": ["BLYP", "revPBE", "RPBE", "B3LYP"], "note": "Its relaxation moved far from the starting structure, so its bonding may differ from the real crystal's."}]}}